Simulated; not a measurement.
{"formula": "Pb7O4(BO3)Br3", "space_group": "C2/c", "property": "cell", "units": {"volume": "Å³ per atom", "a": "Å", "b": "Å", "c": "Å", "β": "degrees"}, "notes": ["The measured volume is a single paper's, mostly at room temperature, and other papers' can differ from it by 1 or 2%.", "A calculated cell leaves out zero-point and thermal expansion, unless its method names them.", "The starting structure is a measured one from the Crystallography Open Database, with 72 atoms in the primitive cell.", "The measured cell has been carried to the calculated one's setting, which needn't be its paper's.", "A method without structure_from relaxed the crystal itself. Its time sums all of its runs on this crystal, with any search of magnetic orders. A method with structure_from starts from that ground state, whose runs its time leaves out, and so does one with relaxed_again_from, which then relaxes the crystal by its own method. Runs on elements and free atoms, which many crystals share, are mostly left out too. Machines differ, so like runs' times can differ severalfold. K-points are counted before symmetry."], "caution": "Some of these results are doubtful; see the notes after them.", "measured": [{"quantity": "volume", "value": 21.17, "conditions": "at an unlisted temperature", "source": "Dong et al., Inorganic Chemistry, 2013; COD 4336254"}, {"quantity": "a", "value": 16.197, "conditions": "at an unlisted temperature", "source": "Dong et al., Inorganic Chemistry, 2013; COD 4336254"}, {"quantity": "b", "value": 8.928, "conditions": "at an unlisted temperature", "source": "Dong et al., Inorganic Chemistry, 2013; COD 4336254"}, {"quantity": "c", "value": 21.278, "conditions": "at an unlisted temperature", "source": "Dong et al., Inorganic Chemistry, 2013; COD 4336254"}, {"quantity": "β", "value": 97.88, "conditions": "at an unlisted temperature", "source": "Dong et al., Inorganic Chemistry, 2013; COD 4336254"}], "calculated": {"the local density approximation": [{"method": "LDA", "program": "our DFT code", "values": {"volume": 19.97, "a": 15.756, "b": 8.816, "c": 20.85, "β": 96.89}, "minus_measured": {"volume": -1.2, "a": -0.441, "b": -0.112, "c": -0.428, "β": -0.99}, "volume_above_measured_percent": -5.7, "vCPU_hours": 1.4, "longest_run": "Our DFT code, LDA relaxation (72 atoms, 30 k-points, 2 steps): 2.5 min on 16 vCPUs (Intel Xeon)"}], "GGAs": [{"method": "AM05", "program": "VASP 6.6.1", "values": {"volume": 22.1, "a": 16.567, "b": 8.947, "c": 21.673, "β": 97.91}, "minus_measured": {"volume": 0.93, "a": 0.37, "b": 0.019, "c": 0.395, "β": 0.03}, "volume_above_measured_percent": 4.4}, {"method": "BLYP", "program": "our DFT code", "caution": "Some of these results are doubtful; see the notes after them.", "values": {"volume": 25.59}, "minus_measured": {"volume": 4.42}, "volume_above_measured_percent": 20.9, "vCPU_hours": 1.9, "longest_run": "Our DFT code, BLYP single point (72 atoms, 9 k-points, spin-polarised): 1.9 min on 16 vCPUs (Intel Xeon)"}, {"method": "PBE", "program": "VASP 6.6.1", "caution": "Some of these results are doubtful; see the notes after them.", "values": {"volume": 23.25, "a": 16.93, "b": 9.06, "c": 22.043, "β": 97.95}, "minus_measured": {"volume": 2.08, "a": 0.733, "b": 0.132, "c": 0.765, "β": 0.07}, "volume_above_measured_percent": 9.9}, {"method": "PBE", "program": "our DFT code", "caution": "Some of these results are doubtful; see the notes after them.", "values": {"volume": 23.22, "a": 16.92, "b": 9.055, "c": 22.032, "β": 97.95}, "minus_measured": {"volume": 2.05, "a": 0.723, "b": 0.127, "c": 0.754, "β": 0.07}, "volume_above_measured_percent": 9.7, "vCPU_hours": 1.4, "longest_run": "Our DFT code, PBE relaxation (72 atoms, 9 k-points, 11 steps): 73 s on 16 vCPUs (AMD EPYC)"}, {"method": "PBEsol", "program": "our DFT code", "values": {"volume": 21.07, "a": 16.129, "b": 8.91, "c": 21.271, "β": 97.09}, "minus_measured": {"volume": -0.1, "a": -0.068, "b": -0.018, "c": -0.007, "β": -0.79}, "volume_above_measured_percent": -0.5, "vCPU_hours": 0.92, "longest_run": "Our DFT code, PBEsol relaxation (72 atoms, 9 k-points, 10 steps): 67 s on 16 vCPUs (AMD EPYC)"}, {"method": "PBEsol", "program": "VASP 6.6.1", "values": {"volume": 21.1, "a": 16.144, "b": 8.915, "c": 21.277, "β": 97.06}, "minus_measured": {"volume": -0.07, "a": -0.053, "b": -0.013, "c": -0.001, "β": -0.82}, "volume_above_measured_percent": -0.3}, {"method": "revPBE", "program": "our DFT code", "caution": "Some of these results are doubtful; see the notes after them.", "values": {"volume": 25.2}, "minus_measured": {"volume": 4.03}, "volume_above_measured_percent": 19.1, "vCPU_hours": 2.1, "longest_run": "Our DFT code, revPBE relaxation (72 atoms, 9 k-points, 16 steps): 3.9 min on 16 vCPUs (AMD EPYC)"}, {"method": "RPBE", "program": "our DFT code", "caution": "Some of these results are doubtful; see the notes after them.", "values": {"volume": 25.82}, "minus_measured": {"volume": 4.65}, "volume_above_measured_percent": 22.0, "vCPU_hours": 2.1, "longest_run": "Our DFT code, RPBE relaxation (72 atoms, 9 k-points, 12 steps): 3.4 min on 16 vCPUs (Intel Xeon)"}], "GGAs with dispersion forces": [{"method": "BEEF-vdW", "program": "VASP 6.6.1", "caution": "Some of these results are doubtful; see the notes after them.", "values": {"volume": 23.82, "a": 17.109, "b": 9.122, "c": 22.199, "β": 98.04}, "minus_measured": {"volume": 2.65, "a": 0.912, "b": 0.194, "c": 0.921, "β": 0.16}, "volume_above_measured_percent": 12.6}, {"method": "optB86b-vdW", "program": "VASP 6.6.1", "values": {"volume": 21.45, "a": 16.232, "b": 8.985, "c": 21.338, "β": 97.06}, "minus_measured": {"volume": 0.28, "a": 0.035, "b": 0.057, "c": 0.06, "β": -0.82}, "volume_above_measured_percent": 1.3}, {"method": "optB88-vdW", "program": "VASP 6.6.1", "values": {"volume": 21.89, "a": 16.394, "b": 9.017, "c": 21.491, "β": 97.18}, "minus_measured": {"volume": 0.72, "a": 0.197, "b": 0.089, "c": 0.213, "β": -0.7}, "volume_above_measured_percent": 3.4}, {"method": "PBE+D3", "program": "our DFT code", "values": {"volume": 21.56, "a": 16.266, "b": 8.986, "c": 21.399, "β": 96.94}, "minus_measured": {"volume": 0.39, "a": 0.069, "b": 0.058, "c": 0.121, "β": -0.94}, "volume_above_measured_percent": 1.9, "vCPU_hours": 1.2, "longest_run": "Our DFT code, PBE+D3 single point (72 atoms, 9 k-points, spin-polarised): 90 s on 16 vCPUs (AMD EPYC)"}, {"method": "rev-vdW-DF2", "program": "VASP 6.6.1", "values": {"volume": 21.68, "a": 16.321, "b": 8.994, "c": 21.43, "β": 97.14}, "minus_measured": {"volume": 0.51, "a": 0.124, "b": 0.066, "c": 0.152, "β": -0.74}, "volume_above_measured_percent": 2.4}, {"method": "revPBE+D3", "program": "our DFT code", "values": {"volume": 21.5, "a": 16.21, "b": 9.011, "c": 21.346, "β": 96.8}, "minus_measured": {"volume": 0.33, "a": 0.013, "b": 0.083, "c": 0.068, "β": -1.08}, "volume_above_measured_percent": 1.6, "vCPU_hours": 1.1, "longest_run": "Our DFT code, revPBE+D3 relaxation (72 atoms, 30 k-points, 3 steps): 70 s on 16 vCPUs (AMD EPYC)"}, {"method": "rVV10", "program": "VASP 6.6.1", "values": {"volume": 22.09, "a": 16.407, "b": 9.07, "c": 21.532, "β": 96.85}, "minus_measured": {"volume": 0.92, "a": 0.21, "b": 0.142, "c": 0.254, "β": -1.03}, "volume_above_measured_percent": 4.4}, {"method": "vdW-DF-cx", "program": "VASP 6.6.1", "values": {"volume": 21.02, "a": 16.075, "b": 8.954, "c": 21.186, "β": 96.93}, "minus_measured": {"volume": -0.15, "a": -0.122, "b": 0.026, "c": -0.092, "β": -0.95}, "volume_above_measured_percent": -0.7}, {"method": "vdW-DF2", "program": "VASP 6.6.1", "values": {"volume": 24.33, "a": 17.183, "b": 9.216, "c": 22.315, "β": 97.57}, "minus_measured": {"volume": 3.16, "a": 0.986, "b": 0.288, "c": 1.037, "β": -0.31}, "volume_above_measured_percent": 14.9}, {"method": "vdW-DF3-opt2", "program": "VASP 6.6.1", "values": {"volume": 21.45, "a": 16.238, "b": 8.978, "c": 21.345, "β": 97.07}, "minus_measured": {"volume": 0.28, "a": 0.041, "b": 0.05, "c": 0.067, "β": -0.81}, "volume_above_measured_percent": 1.3}], "meta-GGAs": [{"method": "LAK", "program": "VASP 6.6.1", "values": {"volume": 23.07, "a": 16.868, "b": 9.067, "c": 21.951, "β": 98.26}, "minus_measured": {"volume": 1.9, "a": 0.671, "b": 0.139, "c": 0.673, "β": 0.38}, "volume_above_measured_percent": 9.0}, {"method": "MS2", "program": "VASP 6.6.1", "values": {"volume": 21.31, "a": 16.254, "b": 8.926, "c": 21.328, "β": 97.45}, "minus_measured": {"volume": 0.14, "a": 0.057, "b": -0.002, "c": 0.05, "β": -0.43}, "volume_above_measured_percent": 0.7}, {"method": "revTPSS", "program": "VASP 6.6.1", "values": {"volume": 21.54, "a": 16.246, "b": 8.986, "c": 21.425, "β": 97.41}, "minus_measured": {"volume": 0.37, "a": 0.049, "b": 0.058, "c": 0.147, "β": -0.47}, "volume_above_measured_percent": 1.8}, {"method": "r²SCAN", "program": "our DFT code", "values": {"volume": 21.82, "a": 16.476, "b": 8.943, "c": 21.545, "β": 98.27}, "minus_measured": {"volume": 0.65, "a": 0.279, "b": 0.015, "c": 0.267, "β": 0.39}, "volume_above_measured_percent": 3.1, "vCPU_hours": 1.2, "longest_run": "Our DFT code, r²SCAN relaxation (72 atoms, 9 k-points, 10 steps): 90 s on 16 vCPUs (Intel Xeon)"}, {"method": "r²SCAN", "program": "VASP 6.6.1", "values": {"volume": 21.85, "a": 16.481, "b": 8.952, "c": 21.544, "β": 98.19}, "minus_measured": {"volume": 0.68, "a": 0.284, "b": 0.024, "c": 0.266, "β": 0.31}, "volume_above_measured_percent": 3.2}, {"method": "r²SCAN", "program": "ABINIT 10.8.3", "values": {"volume": 21.86, "a": 16.48, "b": 8.953, "c": 21.557, "β": 98.19}, "minus_measured": {"volume": 0.69, "a": 0.283, "b": 0.025, "c": 0.279, "β": 0.31}, "volume_above_measured_percent": 3.3}, {"method": "r²SCAN+D3", "program": "our DFT code", "values": {"volume": 21.2, "a": 16.223, "b": 8.921, "c": 21.295, "β": 97.88}, "minus_measured": {"volume": 0.03, "a": 0.026, "b": -0.007, "c": 0.017, "β": 0.0}, "volume_above_measured_percent": 0.2, "vCPU_hours": 0.95, "longest_run": "Our DFT code, r²SCAN+D3 relaxation (72 atoms, 30 k-points, 2 steps): 61 s on 16 vCPUs (AMD EPYC)"}, {"method": "r²SCAN+D4", "program": "our DFT code", "values": {"volume": 21.44, "a": 16.317, "b": 8.942, "c": 21.371, "β": 98.09}, "minus_measured": {"volume": 0.27, "a": 0.12, "b": 0.014, "c": 0.093, "β": 0.21}, "volume_above_measured_percent": 1.3, "vCPU_hours": 1.3, "longest_run": "Our DFT code, r²SCAN+D4 relaxation (72 atoms, 9 k-points, 10 steps): 89 s on 16 vCPUs (AMD EPYC)"}, {"method": "r²SCAN+rVV10", "program": "our DFT code", "values": {"volume": 20.99, "a": 16.138, "b": 8.919, "c": 21.201, "β": 97.79}, "minus_measured": {"volume": -0.18, "a": -0.059, "b": -0.009, "c": -0.077, "β": -0.09}, "volume_above_measured_percent": -0.8, "vCPU_hours": 1.2, "longest_run": "Our DFT code, r²SCAN+rVV10 relaxation (72 atoms, 9 k-points, 8 steps): 66 s on 16 vCPUs (AMD EPYC)"}, {"method": "SCAN", "program": "VASP 6.6.1", "values": {"volume": 21.5, "a": 16.336, "b": 8.936, "c": 21.4, "β": 97.62}, "minus_measured": {"volume": 0.33, "a": 0.139, "b": 0.008, "c": 0.122, "β": -0.26}, "volume_above_measured_percent": 1.6}], "hybrid functionals": [{"method": "B3LYP", "program": "our DFT code", "caution": "Some of these results are doubtful; see the notes after them.", "values": {"volume": 24.2, "a": 17.405, "b": 9.06, "c": 22.376, "β": 99.09}, "minus_measured": {"volume": 3.03, "a": 1.208, "b": 0.132, "c": 1.098, "β": 1.21}, "volume_above_measured_percent": 14.3, "vCPU_hours": 6.0, "longest_run": "Our DFT code, B3LYP relaxation (72 atoms, 4 k-points, 12 steps): 5.3 min on 32 vCPUs (Intel Xeon)"}, {"method": "HSE06", "program": "our DFT code", "values": {"volume": 22.39, "a": 16.755, "b": 8.932, "c": 21.793, "β": 98.64}, "minus_measured": {"volume": 1.22, "a": 0.558, "b": 0.004, "c": 0.515, "β": 0.76}, "volume_above_measured_percent": 5.8, "vCPU_hours": 5.4, "longest_run": "Our DFT code, HSE06 relaxation (72 atoms, 4 k-points, 8 steps): 3.4 min on 32 vCPUs (AMD EPYC)"}, {"method": "HSE06", "program": "VASP 6.6.1", "values": {"volume": 22.04, "a": 16.397, "b": 8.897, "c": 21.978, "β": 98.11}, "minus_measured": {"volume": 0.87, "a": 0.2, "b": -0.031, "c": 0.7, "β": 0.23}, "volume_above_measured_percent": 4.1}, {"method": "HSE06+D3", "program": "our DFT code", "values": {"volume": 20.55, "a": 15.987, "b": 8.866, "c": 21.063, "β": 97.53}, "minus_measured": {"volume": -0.62, "a": -0.21, "b": -0.062, "c": -0.215, "β": -0.35}, "volume_above_measured_percent": -2.9, "vCPU_hours": 4.6, "longest_run": "Our DFT code, HSE06+D3 relaxation (72 atoms, 4 k-points, 8 steps): 4.1 min on 32 vCPUs (Intel Xeon)"}, {"method": "HSEsol", "program": "our DFT code", "values": {"volume": 20.92, "a": 16.186, "b": 8.841, "c": 21.262, "β": 98.03}, "minus_measured": {"volume": -0.25, "a": -0.011, "b": -0.087, "c": -0.016, "β": 0.15}, "volume_above_measured_percent": -1.2, "vCPU_hours": 43, "longest_run": "Our DFT code, HSEsol relaxation (72 atoms, 4 k-points, 9 steps): 50 min on 32 vCPUs (AMD EPYC)"}, {"method": "PBE0", "program": "our DFT code", "values": {"volume": 22.29, "a": 16.705, "b": 8.932, "c": 21.757, "β": 98.58}, "minus_measured": {"volume": 1.12, "a": 0.508, "b": 0.004, "c": 0.479, "β": 0.7}, "volume_above_measured_percent": 5.3, "vCPU_hours": 5.2, "longest_run": "Our DFT code, PBE0 relaxation (72 atoms, 4 k-points, 9 steps): 4.1 min on 32 vCPUs (Intel Xeon)"}, {"method": "r²SCAN0", "program": "our DFT code", "values": {"volume": 21.56, "a": 16.459, "b": 8.879, "c": 21.498, "β": 98.83}, "minus_measured": {"volume": 0.39, "a": 0.262, "b": -0.049, "c": 0.22, "β": 0.95}, "volume_above_measured_percent": 1.9, "vCPU_hours": 4.1, "longest_run": "Our DFT code, r²SCAN0 relaxation (72 atoms, 4 k-points, 8 steps): 3.6 min on 32 vCPUs (AMD EPYC)"}, {"method": "r²SCANh", "program": "our DFT code", "values": {"volume": 21.72, "a": 16.474, "b": 8.917, "c": 21.525, "β": 98.5}, "minus_measured": {"volume": 0.55, "a": 0.277, "b": -0.011, "c": 0.247, "β": 0.62}, "volume_above_measured_percent": 2.6, "vCPU_hours": 4.7, "longest_run": "Our DFT code, r²SCANh relaxation (72 atoms, 4 k-points, 9 steps): 3.7 min on 32 vCPUs (AMD EPYC)"}]}, "without_a_value": [{"methods": ["r²SCAN-L in VASP"], "why": "Our set-up doesn't run it."}, {"methods": ["OFR2 in VASP"], "why": "Our set-up doesn't run it."}], "notes_on_the_results": {"notes_on_several_methods": [{"methods": ["BLYP", "PBE", "revPBE", "RPBE", "BEEF-vdW", "B3LYP"], "note": "Its relaxation moved far from the starting structure, so its bonding may differ from the real crystal's."}]}}